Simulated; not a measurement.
{"formula": "PrH2", "space_group": "Fm-3m", "property": "magnetic order and moments", "units": {}, "notes": ["A real order can be non-collinear, or repeat over a longer distance than any of the few arrangements that are calculated.", "A calculated order is given here only by its sort, so an antiferromagnetic one may have another pattern than the measured one.", "The measured volume is a single paper's, mostly at room temperature, and other papers' can differ from it by 1 or 2%.", "The starting structure is a measured one, of the deuterated compound, from the Crystallography Open Database, with 3 atoms in the primitive cell.", "Our PAW files hold the 4f electrons of Pr in the core, as those of a trivalent ion, so its 4f moments and levels are left out unless a method treats that shell by name.", "A method without structure_from relaxed the crystal itself. Its time sums all of its runs on this crystal, with any search of magnetic orders. A method with structure_from starts from that ground state, whose runs its time leaves out, and so does one with relaxed_again_from, which then relaxes the crystal by its own method. Runs on elements and free atoms, which many crystals share, are mostly left out too. Machines differ, so like runs' times can differ severalfold. K-points are counted before symmetry."], "measured": [{"quantity": "magnetic order", "value": "antiferromagnetic", "conditions": "at low temperature", "source": "quoted by Daou et al., Physica Status Solidi (b), 1989", "remark": "The calculation holds the 4f electrons of Pr in the core, and so leaves out their moments."}], "calculated": {"the local density approximation": [{"method": "LDA, among collinear orders", "program": "our DFT code", "values": {"magnetic order": "none"}, "volume_above_measured_percent": -1.5, "vCPU_hours": 0.027, "longest_run": "Our DFT code, LDA relaxation (3 atoms, 17×17×17 k-mesh, 4 steps): 11 s on 4 vCPUs (Intel Xeon)"}], "GGAs": [{"method": "AM05, among collinear orders", "program": "VASP 6.6.1", "values": {"magnetic order": "none"}, "volume_above_measured_percent": 0.8}, {"method": "BLYP, among collinear orders", "program": "our DFT code", "values": {"magnetic order": "none"}, "volume_above_measured_percent": 7.7, "vCPU_hours": 0.026, "longest_run": "Our DFT code, BLYP relaxation (3 atoms, 17×17×17 k-mesh, 4 steps): 7 s on 4 vCPUs (AMD EPYC)"}, {"method": "PBE, among collinear orders", "program": "VASP 6.6.1", "values": {"magnetic order": "none"}, "volume_above_measured_percent": 3.6}, {"method": "PBE, among collinear orders", "program": "our DFT code", "values": {"magnetic order": "none"}, "volume_above_measured_percent": 3.9, "vCPU_hours": 0.02, "longest_run": "Our DFT code, PBE relaxation (3 atoms, 1,024 k-points, 5 steps): 4 s on 4 vCPUs (Intel Xeon)"}, {"method": "PBEsol, among collinear orders", "program": "our DFT code", "values": {"magnetic order": "none"}, "volume_above_measured_percent": 0.5, "vCPU_hours": 0.027, "longest_run": "Our DFT code, PBEsol relaxation (3 atoms, 17×17×17 k-mesh, 4 steps): 11 s on 4 vCPUs (Intel Xeon)"}, {"method": "PBEsol, among collinear orders", "program": "VASP 6.6.1", "values": {"magnetic order": "none"}, "volume_above_measured_percent": 0.2}, {"method": "revPBE, among collinear orders", "program": "our DFT code", "values": {"magnetic order": "none"}, "volume_above_measured_percent": 5.7, "vCPU_hours": 0.02, "longest_run": "Our DFT code, revPBE relaxation (3 atoms, 1,024 k-points, 6 steps): 5 s on 4 vCPUs (AMD EPYC)"}, {"method": "RPBE, among collinear orders", "program": "our DFT code", "values": {"magnetic order": "none"}, "volume_above_measured_percent": 6.4, "vCPU_hours": 0.028, "longest_run": "Our DFT code, RPBE relaxation (3 atoms, 1,024 k-points, 6 steps): 8 s on 4 vCPUs (Intel Xeon)"}], "GGAs with dispersion forces": [{"method": "BEEF-vdW, among collinear orders", "program": "VASP 6.6.1", "values": {"magnetic order": "none"}, "volume_above_measured_percent": 4.7}, {"method": "optB86b-vdW, among collinear orders", "program": "VASP 6.6.1", "values": {"magnetic order": "none"}, "volume_above_measured_percent": 2.1}, {"method": "optB88-vdW, among collinear orders", "program": "VASP 6.6.1", "values": {"magnetic order": "none"}, "volume_above_measured_percent": 3.2}, {"method": "PBE+D3, among collinear orders", "program": "our DFT code", "values": {"magnetic order": "none"}, "volume_above_measured_percent": 0.9, "vCPU_hours": 0.027, "longest_run": "Our DFT code, PBE+D3 relaxation (3 atoms, 1,024 k-points, 4 steps): 6 s on 4 vCPUs (Intel Xeon)"}, {"method": "rev-vdW-DF2, among collinear orders", "program": "VASP 6.6.1", "values": {"magnetic order": "none"}, "volume_above_measured_percent": 2.3}, {"method": "revPBE+D3, among collinear orders", "program": "our DFT code", "values": {"magnetic order": "none"}, "volume_above_measured_percent": 0.1, "vCPU_hours": 0.026, "longest_run": "Our DFT code, revPBE+D3 relaxation (3 atoms, 17×17×17 k-mesh, 4 steps): 7 s on 4 vCPUs (AMD EPYC)"}, {"method": "rVV10, among collinear orders", "program": "VASP 6.6.1", "values": {"magnetic order": "none"}, "volume_above_measured_percent": 5.2}, {"method": "vdW-DF-cx, among collinear orders", "program": "VASP 6.6.1", "values": {"magnetic order": "none"}, "volume_above_measured_percent": 1.1}, {"method": "vdW-DF2, among collinear orders", "program": "VASP 6.6.1", "values": {"magnetic order": "none"}, "volume_above_measured_percent": 9.7}, {"method": "vdW-DF3-opt2, among collinear orders", "program": "VASP 6.6.1", "values": {"magnetic order": "none"}, "volume_above_measured_percent": 1.9}], "meta-GGAs": [{"method": "LAK, among collinear orders", "program": "VASP 6.6.1", "values": {"magnetic order": "none"}, "volume_above_measured_percent": 7.5}, {"method": "MS2, among collinear orders", "program": "VASP 6.6.1", "values": {"magnetic order": "none"}, "volume_above_measured_percent": 1.3}, {"method": "OFR2, among collinear orders", "program": "VASP 6.6.1", "values": {"magnetic order": "none"}, "volume_above_measured_percent": 1.1}, {"method": "revTPSS, among collinear orders", "program": "VASP 6.6.1", "values": {"magnetic order": "none"}, "volume_above_measured_percent": 2.3}, {"method": "r²SCAN+D3, among collinear orders", "program": "our DFT code", "values": {"magnetic order": "none"}, "volume_above_measured_percent": 2.4, "vCPU_hours": 0.051, "longest_run": "Our DFT code, r²SCAN+D3 relaxation (3 atoms, 17×17×17 k-mesh, 4 steps): 12 s on 4 vCPUs (Intel Xeon)"}, {"method": "r²SCAN+D4, among collinear orders", "program": "our DFT code", "values": {"magnetic order": "none"}, "volume_above_measured_percent": 2.5, "vCPU_hours": 0.049, "longest_run": "Our DFT code, r²SCAN+D4 relaxation (3 atoms, 17×17×17 k-mesh, 4 steps): 8 s on 4 vCPUs (AMD EPYC)"}, {"method": "r²SCAN+rVV10, among collinear orders", "program": "our DFT code", "values": {"magnetic order": "none"}, "volume_above_measured_percent": 2.7, "vCPU_hours": 0.046, "longest_run": "Our DFT code, r²SCAN+rVV10 relaxation (3 atoms, 17×17×17 k-mesh, 4 steps): 9 s on 4 vCPUs (AMD EPYC)"}, {"method": "r²SCAN, among collinear orders", "program": "our DFT code", "values": {"magnetic order": "none"}, "volume_above_measured_percent": 3.8, "vCPU_hours": 0.058, "longest_run": "Our DFT code, r²SCAN relaxation (3 atoms, 17×17×17 k-mesh, 4 steps): 17 s on 4 vCPUs (Intel Xeon)"}, {"method": "r²SCAN, among collinear orders", "program": "VASP 6.6.1", "values": {"magnetic order": "none"}, "volume_above_measured_percent": 3.7}, {"method": "SCAN, among collinear orders", "program": "VASP 6.6.1", "values": {"magnetic order": "none"}, "volume_above_measured_percent": 3.0}], "hybrid functionals": [{"method": "B3LYP, among a few collinear orders from r²SCAN's search", "program": "our DFT code", "values": {"magnetic order": "none"}, "volume_above_measured_percent": 6.3, "vCPU_hours": 0.43, "longest_run": "Our DFT code, B3LYP relaxation (3 atoms, 8×8×8 k-mesh, 4 steps): 82 s on 16 vCPUs (Intel Xeon)"}, {"method": "HSE06+D3, among a few collinear orders from r²SCAN's search", "program": "our DFT code", "values": {"magnetic order": "none"}, "volume_above_measured_percent": -1.2, "vCPU_hours": 0.31, "longest_run": "Our DFT code, HSE06+D3 relaxation (3 atoms, 8×8×8 k-mesh, 5 steps): 57 s on 16 vCPUs (AMD EPYC)"}, {"method": "HSE06, among a few collinear orders from r²SCAN's search", "program": "our DFT code", "values": {"magnetic order": "none"}, "volume_above_measured_percent": 3.1, "vCPU_hours": 0.54, "longest_run": "Our DFT code, HSE06 relaxation (3 atoms, 8×8×8 k-mesh, 4 steps): 1.8 min on 16 vCPUs (Intel Xeon)"}, {"method": "HSEsol, among a few collinear orders from r²SCAN's search", "program": "our DFT code", "values": {"magnetic order": "none"}, "volume_above_measured_percent": 0.8, "vCPU_hours": 0.58, "longest_run": "Our DFT code, HSEsol relaxation (3 atoms, 8×8×8 k-mesh, 5 steps): 1.9 min on 16 vCPUs (Intel Xeon)"}, {"method": "PBE0, among a few collinear orders from r²SCAN's search", "program": "our DFT code", "values": {"magnetic order": "none"}, "volume_above_measured_percent": 3.1, "vCPU_hours": 0.25, "longest_run": "Our DFT code, PBE0 relaxation (3 atoms, 8×8×8 k-mesh, 4 steps): 41 s on 16 vCPUs (Intel Xeon)"}, {"method": "r²SCAN0, among a few collinear orders from r²SCAN's search", "program": "our DFT code", "values": {"magnetic order": "none"}, "volume_above_measured_percent": 3.4, "vCPU_hours": 0.23, "longest_run": "Our DFT code, r²SCAN0 relaxation (3 atoms, 8×8×8 k-mesh, 4 steps): 38 s on 16 vCPUs (Intel Xeon)"}, {"method": "r²SCANh, among a few collinear orders from r²SCAN's search", "program": "our DFT code", "values": {"magnetic order": "none"}, "volume_above_measured_percent": 3.8, "vCPU_hours": 0.27, "longest_run": "Our DFT code, r²SCANh relaxation (3 atoms, 8×8×8 k-mesh, 2 steps): 46 s on 16 vCPUs (Intel Xeon)"}]}, "without_a_value": [{"methods": ["HSE06 in VASP"], "why": "Our set-up doesn't run it."}, {"methods": ["r²SCAN in ABINIT"], "why": "Our set-up doesn't run it."}, {"methods": ["r²SCAN-L in VASP"], "why": "Our set-up doesn't run it."}]}